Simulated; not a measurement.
{"formula": "TaPd3", "space_group": "I4/mmm", "property": "cell", "units": {"volume": "Å³ per atom", "a": "Å", "c": "Å"}, "notes": ["The measured volume is a single paper's, mostly at room temperature, and other papers' can differ from it by 1 or 2%.", "A calculated cell leaves out zero-point and thermal expansion, unless its method names them.", "The starting structure is a measured one from the Crystallography Open Database, with 4 atoms in the primitive cell.", "Each ground state has the lowest of a few collinear magnetic orders, which needn't be the real crystal's.", "A method without structure_from relaxed the crystal itself. Its time sums all of its runs on this crystal, with any search of magnetic orders. A method with structure_from starts from that ground state, whose runs its time leaves out, and so does one with relaxed_again_from, which then relaxes the crystal by its own method. Runs on elements and free atoms, which many crystals share, are mostly left out too. Machines differ, so like runs' times can differ severalfold. K-points are counted before symmetry."], "measured": [{"quantity": "volume", "value": 15.01, "conditions": "at an unlisted temperature", "source": "Transactions of the Metallurgical Society of AIME 227, 1028, 1963; COD 1523443"}, {"quantity": "a", "value": 3.88, "conditions": "at an unlisted temperature", "source": "Transactions of the Metallurgical Society of AIME 227, 1028, 1963; COD 1523443"}, {"quantity": "c", "value": 7.978, "conditions": "at an unlisted temperature", "source": "Transactions of the Metallurgical Society of AIME 227, 1028, 1963; COD 1523443"}], "calculated": {"learned potentials": [{"method": "MACE-MPA-0 (a learned potential that was trained on PBE), at its own relaxed structure and not DFT's", "program": "UPET 0.3.1; MACE 0.3.16; ASE 3.30", "calculation": "a look by learned potentials", "values": {"volume": 15.54}, "minus_measured": {"volume": 0.53}, "vCPU_hours": 0.37, "longest_run": "The learned potentials MACE-MPA-0, PET-MAD, PET-OMat and PET-OMATPES, relaxation in each (9 atoms): 36 s on 4 vCPUs (AMD EPYC)", "time_is_shared_with": ["PET-MAD", "PET-OMATPES", "PET-OMat"]}, {"method": "PET-MAD (a learned potential that was trained on r²SCAN), at its own relaxed structure and not DFT's", "program": "UPET 0.3.1; MACE 0.3.16; ASE 3.30", "calculation": "a look by learned potentials", "values": {"volume": 15.17}, "minus_measured": {"volume": 0.16}, "vCPU_hours": 0.37, "longest_run": "The learned potentials MACE-MPA-0, PET-MAD, PET-OMat and PET-OMATPES, relaxation in each (9 atoms): 36 s on 4 vCPUs (AMD EPYC)", "time_is_shared_with": ["PET-OMATPES", "PET-OMat", "MACE-MPA-0"]}, {"method": "PET-OMat (a learned potential that was trained on PBE), at its own relaxed structure and not DFT's", "program": "UPET 0.3.1; MACE 0.3.16; ASE 3.30", "calculation": "a look by learned potentials", "values": {"volume": 15.58}, "minus_measured": {"volume": 0.57}, "vCPU_hours": 0.37, "longest_run": "The learned potentials MACE-MPA-0, PET-MAD, PET-OMat and PET-OMATPES, relaxation in each (9 atoms): 36 s on 4 vCPUs (AMD EPYC)", "time_is_shared_with": ["PET-MAD", "PET-OMATPES", "MACE-MPA-0"]}, {"method": "PET-OMATPES (a learned potential that was trained on r²SCAN), at its own relaxed structure and not DFT's", "program": "UPET 0.3.1; MACE 0.3.16; ASE 3.30", "calculation": "a look by learned potentials", "values": {"volume": 15.24}, "minus_measured": {"volume": 0.23}, "vCPU_hours": 0.37, "longest_run": "The learned potentials MACE-MPA-0, PET-MAD, PET-OMat and PET-OMATPES, relaxation in each (9 atoms): 36 s on 4 vCPUs (AMD EPYC)", "time_is_shared_with": ["PET-MAD", "PET-OMat", "MACE-MPA-0"]}], "the local density approximation": [{"method": "LDA", "program": "our DFT code", "values": {"volume": 14.58, "a": 3.844, "c": 7.894}, "minus_measured": {"volume": -0.43, "a": -0.036, "c": -0.084}, "volume_above_measured_percent": -2.9, "magnetic_order": "none", "vCPU_hours": 0.067, "longest_run": "Our DFT code, LDA relaxation (4 atoms, 3,456 k-points, 4 steps): 10 s on 4 vCPUs (AMD EPYC)"}], "GGAs": [{"method": "AM05", "program": "VASP 6.6.1", "values": {"volume": 14.86, "a": 3.87, "c": 7.94}, "minus_measured": {"volume": -0.15, "a": -0.01, "c": -0.038}, "volume_above_measured_percent": -1.0, "magnetic_order": "none"}, {"method": "BLYP", "program": "our DFT code", "values": {"volume": 16.32, "a": 3.989, "c": 8.203}, "minus_measured": {"volume": 1.31, "a": 0.109, "c": 0.225}, "volume_above_measured_percent": 8.7, "magnetic_order": "none", "vCPU_hours": 0.073, "longest_run": "Our DFT code, BLYP relaxation (4 atoms, 3,200 k-points, 4 steps): 11 s on 4 vCPUs (AMD EPYC)"}, {"method": "PBE", "program": "VASP 6.6.1", "values": {"volume": 15.54, "a": 3.927, "c": 8.061}, "minus_measured": {"volume": 0.53, "a": 0.047, "c": 0.083}, "volume_above_measured_percent": 3.5, "magnetic_order": "none"}, {"method": "PBE", "program": "our DFT code", "values": {"volume": 15.54, "a": 3.926, "c": 8.066}, "minus_measured": {"volume": 0.53, "a": 0.046, "c": 0.088}, "volume_above_measured_percent": 3.5, "magnetic_order": "none", "vCPU_hours": 0.071, "longest_run": "Our DFT code, PBE relaxation (4 atoms, 3,456 k-points, 4 steps): 12 s on 4 vCPUs (AMD EPYC)"}, {"method": "PBEsol", "program": "our DFT code", "values": {"volume": 14.93, "a": 3.875, "c": 7.956}, "minus_measured": {"volume": -0.08, "a": -0.005, "c": -0.022}, "volume_above_measured_percent": -0.6, "magnetic_order": "none", "vCPU_hours": 0.066, "longest_run": "Our DFT code, PBEsol relaxation (4 atoms, 3,456 k-points, 4 steps): 10 s on 4 vCPUs (AMD EPYC)"}, {"method": "PBEsol", "program": "VASP 6.6.1", "values": {"volume": 14.93, "a": 3.876, "c": 7.952}, "minus_measured": {"volume": -0.08, "a": -0.004, "c": -0.026}, "volume_above_measured_percent": -0.6, "magnetic_order": "none"}, {"method": "revPBE", "program": "our DFT code", "values": {"volume": 15.77, "a": 3.945, "c": 8.106}, "minus_measured": {"volume": 0.76, "a": 0.065, "c": 0.128}, "volume_above_measured_percent": 5.0, "magnetic_order": "none", "vCPU_hours": 0.074, "longest_run": "Our DFT code, revPBE relaxation (4 atoms, 3,456 k-points, 3 steps): 11 s on 4 vCPUs (AMD EPYC)"}, {"method": "RPBE", "program": "our DFT code", "values": {"volume": 15.86, "a": 3.953, "c": 8.122}, "minus_measured": {"volume": 0.85, "a": 0.073, "c": 0.144}, "volume_above_measured_percent": 5.7, "magnetic_order": "none", "vCPU_hours": 0.072, "longest_run": "Our DFT code, RPBE relaxation (4 atoms, 3,456 k-points, 4 steps): 12 s on 4 vCPUs (AMD EPYC)"}], "GGAs with dispersion forces": [{"method": "BEEF-vdW", "program": "VASP 6.6.1", "values": {"volume": 15.79, "a": 3.947, "c": 8.111}, "minus_measured": {"volume": 0.78, "a": 0.067, "c": 0.133}, "volume_above_measured_percent": 5.2, "magnetic_order": "none"}, {"method": "optB86b-vdW", "program": "VASP 6.6.1", "values": {"volume": 15.21, "a": 3.899, "c": 8.003}, "minus_measured": {"volume": 0.2, "a": 0.019, "c": 0.025}, "volume_above_measured_percent": 1.3, "magnetic_order": "none"}, {"method": "optB88-vdW", "program": "VASP 6.6.1", "values": {"volume": 15.5, "a": 3.924, "c": 8.056}, "minus_measured": {"volume": 0.49, "a": 0.044, "c": 0.078}, "volume_above_measured_percent": 3.3, "magnetic_order": "none"}, {"method": "PBE+D3", "program": "our DFT code", "values": {"volume": 15.03, "a": 3.883, "c": 7.976}, "minus_measured": {"volume": 0.02, "a": 0.003, "c": -0.002}, "volume_above_measured_percent": 0.1, "magnetic_order": "none", "vCPU_hours": 0.071, "longest_run": "Our DFT code, PBE+D3 relaxation (4 atoms, 3,456 k-points, 4 steps): 12 s on 4 vCPUs (AMD EPYC)"}, {"method": "rev-vdW-DF2", "program": "VASP 6.6.1", "values": {"volume": 15.25, "a": 3.903, "c": 8.01}, "minus_measured": {"volume": 0.24, "a": 0.023, "c": 0.032}, "volume_above_measured_percent": 1.6, "magnetic_order": "none"}, {"method": "revPBE+D3", "program": "our DFT code", "values": {"volume": 14.79, "a": 3.862, "c": 7.935}, "minus_measured": {"volume": -0.22, "a": -0.018, "c": -0.043}, "volume_above_measured_percent": -1.5, "magnetic_order": "none", "vCPU_hours": 0.072, "longest_run": "Our DFT code, revPBE+D3 relaxation (4 atoms, 3,456 k-points, 4 steps): 11 s on 4 vCPUs (AMD EPYC)"}, {"method": "rVV10", "program": "VASP 6.6.1", "values": {"volume": 15.91, "a": 3.957, "c": 8.13}, "minus_measured": {"volume": 0.9, "a": 0.077, "c": 0.152}, "volume_above_measured_percent": 6.0, "magnetic_order": "none"}, {"method": "vdW-DF-cx", "program": "VASP 6.6.1", "values": {"volume": 15.0, "a": 3.881, "c": 7.965}, "minus_measured": {"volume": -0.01, "a": 0.001, "c": -0.013}, "volume_above_measured_percent": -0.1, "magnetic_order": "none"}, {"method": "vdW-DF2", "program": "VASP 6.6.1", "values": {"volume": 16.86, "a": 4.032, "c": 8.297}, "minus_measured": {"volume": 1.85, "a": 0.152, "c": 0.319}, "volume_above_measured_percent": 12.3, "magnetic_order": "none"}, {"method": "vdW-DF3-opt2", "program": "VASP 6.6.1", "values": {"volume": 15.2, "a": 3.899, "c": 8.002}, "minus_measured": {"volume": 0.19, "a": 0.019, "c": 0.024}, "volume_above_measured_percent": 1.3, "magnetic_order": "none"}], "meta-GGAs": [{"method": "LAK", "program": "VASP 6.6.1", "values": {"volume": 15.99, "a": 3.964, "c": 8.141}, "minus_measured": {"volume": 0.98, "a": 0.084, "c": 0.163}, "volume_above_measured_percent": 6.5, "magnetic_order": "none"}, {"method": "MS2", "program": "VASP 6.6.1", "values": {"volume": 14.94, "a": 3.876, "c": 7.954}, "minus_measured": {"volume": -0.07, "a": -0.004, "c": -0.024}, "volume_above_measured_percent": -0.5, "magnetic_order": "none"}, {"method": "OFR2", "program": "VASP 6.6.1", "values": {"volume": 14.98, "a": 3.88, "c": 7.959}, "minus_measured": {"volume": -0.03, "a": 0.0, "c": -0.019}, "volume_above_measured_percent": -0.2, "magnetic_order": "none"}, {"method": "revTPSS", "program": "VASP 6.6.1", "values": {"volume": 14.94, "a": 3.877, "c": 7.954}, "minus_measured": {"volume": -0.07, "a": -0.003, "c": -0.024}, "volume_above_measured_percent": -0.5, "magnetic_order": "none"}, {"method": "r²SCAN", "program": "our DFT code", "values": {"volume": 15.18, "a": 3.894, "c": 8.007}, "minus_measured": {"volume": 0.17, "a": 0.014, "c": 0.029}, "volume_above_measured_percent": 1.1, "magnetic_order": "none", "vCPU_hours": 0.14, "longest_run": "Our DFT code, r²SCAN single point with density of states (4 atoms, 3,087 k-points): 13 s on 4 vCPUs (Intel Xeon 6975P-C)"}, {"method": "r²SCAN", "program": "VASP 6.6.1", "values": {"volume": 15.18, "a": 3.896, "c": 8.002}, "minus_measured": {"volume": 0.17, "a": 0.016, "c": 0.024}, "volume_above_measured_percent": 1.1, "magnetic_order": "none"}, {"method": "r²SCAN", "program": "ABINIT 10.8.3", "values": {"volume": 15.27, "a": 3.902, "c": 8.021}, "minus_measured": {"volume": 0.26, "a": 0.022, "c": 0.043}, "volume_above_measured_percent": 1.7, "magnetic_order": "none"}, {"method": "r²SCAN+D3", "program": "our DFT code", "values": {"volume": 14.95, "a": 3.875, "c": 7.967}, "minus_measured": {"volume": -0.06, "a": -0.005, "c": -0.011}, "volume_above_measured_percent": -0.4, "magnetic_order": "none", "vCPU_hours": 0.11, "longest_run": "Our DFT code, r²SCAN+D3 single point with band energies (4 atoms, 800 k-points, bands at 301 k-points): 17 s on 4 vCPUs (Intel Xeon)"}, {"method": "r²SCAN+D4", "program": "our DFT code", "values": {"volume": 15.08, "a": 3.886, "c": 7.989}, "minus_measured": {"volume": 0.07, "a": 0.006, "c": 0.011}, "volume_above_measured_percent": 0.5, "magnetic_order": "none", "vCPU_hours": 0.11, "longest_run": "Our DFT code, r²SCAN+D4 single point (8 atoms, 300 k-points, spin-polarised, light settings): 12 s on 4 vCPUs (AMD EPYC)"}, {"method": "r²SCAN+rVV10", "program": "our DFT code", "values": {"volume": 15.02, "a": 3.881, "c": 7.978}, "minus_measured": {"volume": 0.01, "a": 0.001, "c": 0.0}, "volume_above_measured_percent": 0.0, "magnetic_order": "none", "vCPU_hours": 0.22, "longest_run": "Our DFT code, r²SCAN+rVV10 relaxation (4 atoms, 3,456 k-points, 4 steps): 23 s on 16 vCPUs (Intel Xeon)"}, {"method": "r²SCAN-L", "program": "VASP 6.6.1", "values": {"volume": 15.49, "a": 3.923, "c": 8.055}, "minus_measured": {"volume": 0.48, "a": 0.043, "c": 0.077}, "volume_above_measured_percent": 3.2, "magnetic_order": "none"}, {"method": "SCAN", "program": "VASP 6.6.1", "values": {"volume": 14.95, "a": 3.879, "c": 7.949}, "minus_measured": {"volume": -0.06, "a": -0.001, "c": -0.029}, "volume_above_measured_percent": -0.4, "magnetic_order": "none"}], "hybrid functionals": [{"method": "B3LYP", "program": "our DFT code", "values": {"volume": 15.8, "a": 3.948, "c": 8.108}, "minus_measured": {"volume": 0.79, "a": 0.068, "c": 0.13}, "volume_above_measured_percent": 5.2, "magnetic_order": "none", "vCPU_hours": 3.4, "longest_run": "Our DFT code, B3LYP single point (4 atoms, 432 k-points, spin-polarised): 5.2 min on 16 vCPUs (Intel Xeon)"}, {"method": "HSE06", "program": "our DFT code", "values": {"volume": 15.1, "a": 3.889, "c": 7.986}, "minus_measured": {"volume": 0.09, "a": 0.009, "c": 0.008}, "volume_above_measured_percent": 0.6, "magnetic_order": "none", "vCPU_hours": 1.9, "longest_run": "Our DFT code, HSE06 relaxation (4 atoms, 432 k-points, 4 steps): 4.0 min on 16 vCPUs (Intel Xeon)"}, {"method": "HSE06", "program": "VASP 6.6.1", "values": {"volume": 15.1, "a": 3.883, "c": 8.011}, "minus_measured": {"volume": 0.09, "a": 0.003, "c": 0.033}, "volume_above_measured_percent": 0.6, "magnetic_order": "ferromagnetic, too faint to trust"}, {"method": "HSE06+D3", "program": "our DFT code", "values": {"volume": 14.47, "a": 3.835, "c": 7.872}, "minus_measured": {"volume": -0.54, "a": -0.045, "c": -0.106}, "volume_above_measured_percent": -3.6, "magnetic_order": "none", "vCPU_hours": 1.9, "longest_run": "Our DFT code, HSE06+D3 relaxation (4 atoms, 432 k-points, 5 steps): 2.2 min on 16 vCPUs (AMD EPYC)"}, {"method": "HSEsol", "program": "our DFT code", "values": {"volume": 14.73, "a": 3.858, "c": 7.918}, "minus_measured": {"volume": -0.28, "a": -0.022, "c": -0.06}, "volume_above_measured_percent": -1.9, "magnetic_order": "none", "vCPU_hours": 1.9, "longest_run": "Our DFT code, HSEsol relaxation (4 atoms, 432 k-points, 5 steps): 2.8 min on 16 vCPUs (AMD EPYC)"}, {"method": "PBE0", "program": "our DFT code", "values": {"volume": 15.12, "a": 3.89, "c": 7.993}, "minus_measured": {"volume": 0.11, "a": 0.01, "c": 0.015}, "volume_above_measured_percent": 0.7, "magnetic_order": "none", "vCPU_hours": 2.7, "longest_run": "Our DFT code, PBE0 relaxation (4 atoms, 432 k-points, 4 steps): 3.2 min on 16 vCPUs (Intel Xeon)"}, {"method": "r²SCAN0", "program": "our DFT code", "values": {"volume": 14.92, "a": 3.872, "c": 7.96}, "minus_measured": {"volume": -0.09, "a": -0.008, "c": -0.018}, "volume_above_measured_percent": -0.6, "magnetic_order": "none", "vCPU_hours": 2.5, "longest_run": "Our DFT code, r²SCAN0 relaxation (4 atoms, 432 k-points, 5 steps): 3.6 min on 16 vCPUs (AMD EPYC)"}, {"method": "r²SCANh", "program": "our DFT code", "values": {"volume": 15.07, "a": 3.887, "c": 7.98}, "minus_measured": {"volume": 0.06, "a": 0.007, "c": 0.002}, "volume_above_measured_percent": 0.4, "magnetic_order": "none", "vCPU_hours": 1.9, "longest_run": "Our DFT code, r²SCANh single point (4 atoms, 432 k-points, spin-polarised): 2.3 min on 16 vCPUs (Intel Xeon)"}]}}